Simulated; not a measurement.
{"formula": "ZnSe", "space_group": "F-43m", "property": "cell", "units": {"volume": "Å³ per atom", "a": "Å"}, "notes": ["The measured volume is a single paper's, mostly at room temperature, and other papers' can differ from it by 1 or 2%.", "A calculated cell leaves out zero-point and thermal expansion, unless its method names them.", "The starting structure is a measured one from the Crystallography Open Database, with 2 atoms in the primitive cell.", "A method without structure_from relaxed the crystal itself. Its time sums all of its runs on this crystal, with any search of magnetic orders. A method with structure_from starts from that ground state, whose runs its time leaves out, and so does one with relaxed_again_from, which then relaxes the crystal by its own method. Runs on elements and free atoms, which many crystals share, are mostly left out too. Machines differ, so like runs' times can differ severalfold. K-points are counted before symmetry."], "measured": [{"quantity": "volume", "value": 22.76, "conditions": "at an unlisted temperature", "source": "Wyckoff, Crystal Structures, volume 1, 1963; COD 9008857"}, {"quantity": "a", "value": 5.668, "conditions": "at an unlisted temperature", "source": "Wyckoff, Crystal Structures, volume 1, 1963; COD 9008857"}], "calculated": {"learned potentials": [{"method": "MACE-MPA-0 (a learned potential that was trained on PBE), at its own relaxed structure and not DFT's", "program": "UPET 0.3.1; MACE 0.3.16; ASE 3.30", "calculation": "a look by learned potentials", "values": {"volume": 23.74}, "minus_measured": {"volume": 0.98}, "vCPU_hours": 0.21, "longest_run": "The learned potentials MACE-MPA-0, PET-MAD, PET-OMat and PET-OMATPES, relaxation in each (20 atoms): 28 s on 4 vCPUs (AMD EPYC)", "time_is_shared_with": ["PET-MAD", "PET-OMATPES", "PET-OMat"]}, {"method": "PET-MAD (a learned potential that was trained on r²SCAN), at its own relaxed structure and not DFT's", "program": "UPET 0.3.1; MACE 0.3.16; ASE 3.30", "calculation": "a look by learned potentials", "values": {"volume": 22.74}, "minus_measured": {"volume": -0.02}, "vCPU_hours": 0.21, "longest_run": "The learned potentials MACE-MPA-0, PET-MAD, PET-OMat and PET-OMATPES, relaxation in each (20 atoms): 28 s on 4 vCPUs (AMD EPYC)", "time_is_shared_with": ["PET-OMATPES", "PET-OMat", "MACE-MPA-0"]}, {"method": "PET-OMat (a learned potential that was trained on PBE), at its own relaxed structure and not DFT's", "program": "UPET 0.3.1; MACE 0.3.16; ASE 3.30", "calculation": "a look by learned potentials", "values": {"volume": 23.64}, "minus_measured": {"volume": 0.88}, "vCPU_hours": 0.21, "longest_run": "The learned potentials MACE-MPA-0, PET-MAD, PET-OMat and PET-OMATPES, relaxation in each (20 atoms): 28 s on 4 vCPUs (AMD EPYC)", "time_is_shared_with": ["PET-MAD", "PET-OMATPES", "MACE-MPA-0"]}, {"method": "PET-OMATPES (a learned potential that was trained on r²SCAN), at its own relaxed structure and not DFT's", "program": "UPET 0.3.1; MACE 0.3.16; ASE 3.30", "calculation": "a look by learned potentials", "values": {"volume": 22.74}, "minus_measured": {"volume": -0.02}, "vCPU_hours": 0.21, "longest_run": "The learned potentials MACE-MPA-0, PET-MAD, PET-OMat and PET-OMATPES, relaxation in each (20 atoms): 28 s on 4 vCPUs (AMD EPYC)", "time_is_shared_with": ["PET-MAD", "PET-OMat", "MACE-MPA-0"]}], "the local density approximation": [{"method": "LDA", "program": "our DFT code", "values": {"volume": 21.58, "a": 5.568}, "minus_measured": {"volume": -1.18, "a": -0.1}, "volume_above_measured_percent": -5.2, "vCPU_hours": 0.0089, "longest_run": "Our DFT code, LDA relaxation (2 atoms, 6×6×6 k-mesh, 4 steps): 4 s on 4 vCPUs (Intel Xeon)"}], "GGAs": [{"method": "AM05", "program": "VASP 6.6.1", "values": {"volume": 22.6, "a": 5.654}, "minus_measured": {"volume": -0.16, "a": -0.014}, "volume_above_measured_percent": -0.7}, {"method": "BLYP", "program": "our DFT code", "values": {"volume": 24.94, "a": 5.843}, "minus_measured": {"volume": 2.18, "a": 0.175}, "volume_above_measured_percent": 9.6, "vCPU_hours": 0.016, "longest_run": "Our DFT code, BLYP relaxation (2 atoms, 6×6×6 k-mesh, 5 steps): 4 s on 4 vCPUs (Intel Xeon)"}, {"method": "PBE", "program": "VASP 6.6.1", "values": {"volume": 23.58, "a": 5.735}, "minus_measured": {"volume": 0.82, "a": 0.067}, "volume_above_measured_percent": 3.6}, {"method": "PBE", "program": "our DFT code", "values": {"volume": 23.56, "a": 5.733}, "minus_measured": {"volume": 0.8, "a": 0.065}, "volume_above_measured_percent": 3.5, "vCPU_hours": 0.037, "longest_run": "Our DFT code, PBE relaxation (2 atoms, 6×6×6 k-mesh, 5 steps): 12 s on 4 vCPUs (Intel Xeon)"}, {"method": "PBEsol", "program": "our DFT code", "values": {"volume": 22.35, "a": 5.634}, "minus_measured": {"volume": -0.41, "a": -0.034}, "volume_above_measured_percent": -1.8, "vCPU_hours": 0.0089, "longest_run": "Our DFT code, PBEsol relaxation (2 atoms, 6×6×6 k-mesh, 4 steps): 3 s on 4 vCPUs (Intel Xeon)"}, {"method": "PBEsol", "program": "VASP 6.6.1", "values": {"volume": 22.41, "a": 5.639}, "minus_measured": {"volume": -0.35, "a": -0.029}, "volume_above_measured_percent": -1.5}, {"method": "revPBE", "program": "our DFT code", "values": {"volume": 24.23, "a": 5.787}, "minus_measured": {"volume": 1.47, "a": 0.119}, "volume_above_measured_percent": 6.4, "vCPU_hours": 0.011, "longest_run": "Our DFT code, revPBE relaxation (2 atoms, 6×6×6 k-mesh, 5 steps): 6 s on 4 vCPUs (Intel Xeon)"}, {"method": "RPBE", "program": "our DFT code", "values": {"volume": 24.49, "a": 5.808}, "minus_measured": {"volume": 1.73, "a": 0.14}, "volume_above_measured_percent": 7.6, "vCPU_hours": 0.011, "longest_run": "Our DFT code, RPBE relaxation (2 atoms, 6×6×6 k-mesh, 5 steps): 4 s on 4 vCPUs (Intel Xeon)"}, {"method": "PBEsol, at 300 K with vibrations, on the crystal relaxed again in that", "program": "Our DFT code; the learned potential PET-OMAD; the learned potential PET-MAD; the learned potential PET-OMat", "relaxed_again_from": "r²SCAN", "calculation": "quasi-harmonic phonons", "notes": ["Learned potentials only chose its wavevectors and screened its stability."], "values": {"volume": 22.53}, "details": {"volume": "and 22.35 without them"}, "minus_measured": {"volume": -0.23}, "vCPU_hours": 1.4, "longest_run": "Our DFT code, PBEsol single point (12 atoms, 96 k-points): 66 s on 4 vCPUs (Intel Xeon)"}], "GGAs with dispersion forces": [{"method": "BEEF-vdW", "program": "VASP 6.6.1", "values": {"volume": 24.09, "a": 5.776}, "minus_measured": {"volume": 1.33, "a": 0.108}, "volume_above_measured_percent": 5.8}, {"method": "optB86b-vdW", "program": "VASP 6.6.1", "values": {"volume": 23.03, "a": 5.691}, "minus_measured": {"volume": 0.27, "a": 0.023}, "volume_above_measured_percent": 1.2}, {"method": "optB88-vdW", "program": "VASP 6.6.1", "values": {"volume": 23.44, "a": 5.724}, "minus_measured": {"volume": 0.68, "a": 0.056}, "volume_above_measured_percent": 3.0}, {"method": "PBE+D3", "program": "our DFT code", "values": {"volume": 22.61, "a": 5.656}, "minus_measured": {"volume": -0.15, "a": -0.012}, "volume_above_measured_percent": -0.7, "vCPU_hours": 0.033, "longest_run": "Our DFT code, PBE+D3 relaxation (2 atoms, 6×6×6 k-mesh, 4 steps): 10 s on 4 vCPUs (Intel Xeon)"}, {"method": "rev-vdW-DF2", "program": "VASP 6.6.1", "values": {"volume": 23.12, "a": 5.698}, "minus_measured": {"volume": 0.36, "a": 0.03}, "volume_above_measured_percent": 1.6}, {"method": "revPBE+D3", "program": "our DFT code", "values": {"volume": 22.28, "a": 5.628}, "minus_measured": {"volume": -0.48, "a": -0.04}, "volume_above_measured_percent": -2.1, "vCPU_hours": 0.01, "longest_run": "Our DFT code, revPBE+D3 relaxation (2 atoms, 6×6×6 k-mesh, 4 steps): 3 s on 4 vCPUs (Intel Xeon)"}, {"method": "rVV10", "program": "VASP 6.6.1", "values": {"volume": 23.92, "a": 5.763}, "minus_measured": {"volume": 1.16, "a": 0.095}, "volume_above_measured_percent": 5.1}, {"method": "vdW-DF-cx", "program": "VASP 6.6.1", "values": {"volume": 22.69, "a": 5.662}, "minus_measured": {"volume": -0.07, "a": -0.006}, "volume_above_measured_percent": -0.3}, {"method": "vdW-DF2", "program": "VASP 6.6.1", "values": {"volume": 25.6, "a": 5.895}, "minus_measured": {"volume": 2.84, "a": 0.227}, "volume_above_measured_percent": 12.5}, {"method": "vdW-DF3-opt2", "program": "VASP 6.6.1", "values": {"volume": 23.0, "a": 5.688}, "minus_measured": {"volume": 0.24, "a": 0.02}, "volume_above_measured_percent": 1.0}], "meta-GGAs": [{"method": "LAK", "program": "VASP 6.6.1", "values": {"volume": 23.75, "a": 5.749}, "minus_measured": {"volume": 0.99, "a": 0.081}, "volume_above_measured_percent": 4.3}, {"method": "MS2", "program": "VASP 6.6.1", "values": {"volume": 22.47, "a": 5.644}, "minus_measured": {"volume": -0.29, "a": -0.024}, "volume_above_measured_percent": -1.3}, {"method": "OFR2", "program": "VASP 6.6.1", "values": {"volume": 22.31, "a": 5.63}, "minus_measured": {"volume": -0.45, "a": -0.038}, "volume_above_measured_percent": -2.0}, {"method": "revTPSS", "program": "VASP 6.6.1", "values": {"volume": 22.89, "a": 5.679}, "minus_measured": {"volume": 0.13, "a": 0.011}, "volume_above_measured_percent": 0.6}, {"method": "r²SCAN", "program": "our DFT code", "values": {"volume": 22.74, "a": 5.666}, "minus_measured": {"volume": -0.02, "a": -0.002}, "volume_above_measured_percent": -0.1, "vCPU_hours": 0.012, "longest_run": "Our DFT code, r²SCAN single point (2 atoms, 6×6×6 k-mesh, spin-polarised): 4 s on 4 vCPUs (Intel Xeon)"}, {"method": "r²SCAN", "program": "VASP 6.6.1", "values": {"volume": 22.76, "a": 5.668}, "minus_measured": {"volume": 0.0, "a": 0.0}, "volume_above_measured_percent": 0.0}, {"method": "r²SCAN", "program": "ABINIT 10.8.3", "values": {"volume": 22.77, "a": 5.668}, "minus_measured": {"volume": 0.01, "a": 0.0}, "volume_above_measured_percent": 0.0}, {"method": "r²SCAN+D3", "program": "our DFT code", "values": {"volume": 22.37, "a": 5.635}, "minus_measured": {"volume": -0.39, "a": -0.033}, "volume_above_measured_percent": -1.7, "vCPU_hours": 0.014, "longest_run": "Our DFT code, r²SCAN+D3 relaxation (2 atoms, 6×6×6 k-mesh, 4 steps): 3 s on 4 vCPUs (Intel Xeon)"}, {"method": "r²SCAN+D4", "program": "our DFT code", "values": {"volume": 22.48, "a": 5.645}, "minus_measured": {"volume": -0.28, "a": -0.023}, "volume_above_measured_percent": -1.2, "vCPU_hours": 0.016, "longest_run": "Our DFT code, r²SCAN+D4 relaxation (2 atoms, 6×6×6 k-mesh, 4 steps): 6 s on 4 vCPUs (Intel Xeon)"}, {"method": "r²SCAN+rVV10", "program": "our DFT code", "values": {"volume": 22.43, "a": 5.641}, "minus_measured": {"volume": -0.33, "a": -0.027}, "volume_above_measured_percent": -1.4, "vCPU_hours": 0.019, "longest_run": "Our DFT code, r²SCAN+rVV10 relaxation (2 atoms, 6×6×6 k-mesh, 4 steps): 5 s on 4 vCPUs (Intel Xeon)"}, {"method": "r²SCAN-L", "program": "VASP 6.6.1", "values": {"volume": 22.91, "a": 5.681}, "minus_measured": {"volume": 0.15, "a": 0.013}, "volume_above_measured_percent": 0.7}, {"method": "SCAN", "program": "VASP 6.6.1", "values": {"volume": 22.52, "a": 5.648}, "minus_measured": {"volume": -0.24, "a": -0.02}, "volume_above_measured_percent": -1.1}, {"method": "r²SCAN, at 300 K with vibrations", "program": "Our DFT code; the learned potential PET-OMAD; the learned potential PET-MAD; the learned potential PET-OMat", "structure_from": "r²SCAN", "calculation": "quasi-harmonic phonons", "notes": ["Learned potentials only chose its wavevectors and screened its stability."], "values": {"volume": 22.93}, "details": {"volume": "and 22.74 without them"}, "minus_measured": {"volume": 0.17}, "vCPU_hours": 4.0, "longest_run": "Our DFT code, r²SCAN single point (12 atoms, 96 k-points): 2.2 min on 4 vCPUs (Intel Xeon)"}], "hybrid functionals": [{"method": "B3LYP", "program": "our DFT code", "values": {"volume": 24.14, "a": 5.781}, "minus_measured": {"volume": 1.38, "a": 0.113}, "volume_above_measured_percent": 6.1, "vCPU_hours": 0.091, "longest_run": "Our DFT code, B3LYP relaxation (2 atoms, 5×5×5 k-mesh, 4 steps): 14 s on 16 vCPUs (Intel Xeon)"}, {"method": "HSE06", "program": "our DFT code", "values": {"volume": 23.18, "a": 5.703}, "minus_measured": {"volume": 0.42, "a": 0.035}, "volume_above_measured_percent": 1.9, "vCPU_hours": 0.13, "longest_run": "Our DFT code, HSE06 relaxation (2 atoms, 5×5×5 k-mesh, 4 steps): 16 s on 16 vCPUs (Intel Xeon)"}, {"method": "HSE06", "program": "VASP 6.6.1", "values": {"volume": 23.21, "a": 5.705}, "minus_measured": {"volume": 0.45, "a": 0.037}, "volume_above_measured_percent": 2.0}, {"method": "HSE06+D3", "program": "our DFT code", "values": {"volume": 22.21, "a": 5.622}, "minus_measured": {"volume": -0.55, "a": -0.046}, "volume_above_measured_percent": -2.4, "vCPU_hours": 0.097, "longest_run": "Our DFT code, HSE06+D3 relaxation (2 atoms, 5×5×5 k-mesh, 4 steps): 13 s on 16 vCPUs (Intel Xeon)"}, {"method": "HSEsol", "program": "our DFT code", "values": {"volume": 22.37, "a": 5.635}, "minus_measured": {"volume": -0.39, "a": -0.033}, "volume_above_measured_percent": -1.7, "vCPU_hours": 0.073, "longest_run": "Our DFT code, HSEsol relaxation (2 atoms, 5×5×5 k-mesh, 4 steps): 10 s on 16 vCPUs (Intel Xeon)"}, {"method": "PBE0", "program": "our DFT code", "values": {"volume": 23.11, "a": 5.697}, "minus_measured": {"volume": 0.35, "a": 0.029}, "volume_above_measured_percent": 1.5, "vCPU_hours": 0.1, "longest_run": "Our DFT code, PBE0 relaxation (2 atoms, 5×5×5 k-mesh, 4 steps): 15 s on 16 vCPUs (Intel Xeon)"}, {"method": "r²SCAN0", "program": "our DFT code", "values": {"volume": 22.71, "a": 5.664}, "minus_measured": {"volume": -0.05, "a": -0.004}, "volume_above_measured_percent": -0.2, "vCPU_hours": 0.14, "longest_run": "Our DFT code, r²SCAN0 relaxation (2 atoms, 5×5×5 k-mesh, 3 steps): 25 s on 16 vCPUs (Intel Xeon)"}, {"method": "r²SCANh", "program": "our DFT code", "values": {"volume": 22.74, "a": 5.666}, "minus_measured": {"volume": -0.02, "a": -0.002}, "volume_above_measured_percent": -0.1, "vCPU_hours": 0.076, "longest_run": "Our DFT code, r²SCANh single point (2 atoms, 6×6×6 k-mesh): 10 s on 16 vCPUs (Intel Xeon)"}], "quantum Monte Carlo and coupled clusters": [{"method": "AFQMC", "program": "Our DFT code; VASP 6.6.1", "structure_from": "r²SCAN", "calculation": "AFQMC on the volume", "qualified_as": {"volume": "in a supercell of 8 atoms, carried to the infinite crystal by the RPA"}, "uncertainty_of_the_calculation": {"volume": 0.25}, "notes": ["Our DFT code calculated the energy by auxiliary-field quantum Monte Carlo (AFQMC) at 20.58, 22.74 and 25.13 Å³ per atom, in a supercell of 8 atoms at one k-point, with a basis made from PBEsol's orbitals. VASP carried it to the infinite crystal by the random-phase approximation (RPA) on Hartree–Fock orbitals."], "values": {"volume": 22.77}, "minus_measured": {"volume": 0.01}}]}}